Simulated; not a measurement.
{"formula": "Pd", "space_group": "Fm-3m", "property": "cell", "units": {"volume": "Å³ per atom", "a": "Å"}, "notes": ["The measured volume is a single paper's, mostly at room temperature, and other papers' can differ from it by 1 or 2%.", "A calculated cell leaves out zero-point and thermal expansion, unless its method names them.", "The starting structure is a measured one from the Crystallography Open Database, with 1 atom in the primitive cell.", "Each ground state has the lowest of a few collinear magnetic orders, which needn't be the real crystal's.", "A method without structure_from relaxed the crystal itself. Its time sums all of its runs on this crystal, with any search of magnetic orders. A method with structure_from starts from that ground state, whose runs its time leaves out, and so does one with relaxed_again_from, which then relaxes the crystal by its own method. Runs on elements and free atoms, which many crystals share, are mostly left out too. Machines differ, so like runs' times can differ severalfold. K-points are counted before symmetry."], "measured": [{"quantity": "volume", "value": 14.72, "conditions": "at an unlisted temperature", "source": "Wyckoff, Crystal Structures, volume 1, 1963; COD 9008478"}, {"quantity": "a", "value": 3.89, "conditions": "at an unlisted temperature", "source": "Wyckoff, Crystal Structures, volume 1, 1963; COD 9008478"}], "calculated": {"the local density approximation": [{"method": "LDA", "program": "our DFT code", "values": {"volume": 14.15, "a": 3.839}, "minus_measured": {"volume": -0.57, "a": -0.051}, "volume_above_measured_percent": -3.9, "magnetic_order": "none", "vCPU_hours": 0.02, "longest_run": "Our DFT code, LDA single point (2 atoms, 2,048 k-points, spin-polarised, light settings): 4 s on 4 vCPUs (AMD EPYC)"}], "GGAs": [{"method": "AM05", "program": "VASP 6.6.1", "values": {"volume": 14.5, "a": 3.871}, "minus_measured": {"volume": -0.22, "a": -0.019}, "volume_above_measured_percent": -1.5, "magnetic_order": "none"}, {"method": "BLYP", "program": "our DFT code", "values": {"volume": 16.36, "a": 4.03}, "minus_measured": {"volume": 1.64, "a": 0.14}, "volume_above_measured_percent": 11.2, "magnetic_order": "ferromagnetic, undecided", "vCPU_hours": 0.088, "longest_run": "Our DFT code, BLYP relaxation (1 atom, 23×23×23 k-mesh, spin-polarised, 4 steps): 18 s on 4 vCPUs (Intel Xeon)"}, {"method": "PBE", "program": "our DFT code", "values": {"volume": 15.32, "a": 3.943}, "minus_measured": {"volume": 0.6, "a": 0.053}, "volume_above_measured_percent": 4.1, "magnetic_order": "none", "vCPU_hours": 0.052, "longest_run": "Our DFT code, PBE single point (1 atom, 15×15×15 k-mesh, spin-polarised, light settings): 7 s on 4 vCPUs (AMD EPYC)"}, {"method": "PBEsol", "program": "our DFT code", "values": {"volume": 14.55, "a": 3.875}, "minus_measured": {"volume": -0.17, "a": -0.015}, "volume_above_measured_percent": -1.1, "magnetic_order": "none", "vCPU_hours": 0.053, "longest_run": "Our DFT code, PBEsol relaxation (1 atom, 24×24×24 k-mesh, 5 steps): 8 s on 4 vCPUs (AMD EPYC)"}, {"method": "revPBE", "program": "our DFT code", "values": {"volume": 15.65, "a": 3.971}, "minus_measured": {"volume": 0.93, "a": 0.081}, "volume_above_measured_percent": 6.4, "magnetic_order": "ferromagnetic, undecided", "vCPU_hours": 0.08, "longest_run": "Our DFT code, revPBE relaxation (1 atom, 24×24×24 k-mesh, spin-polarised, 2 steps): 12 s on 4 vCPUs (AMD EPYC)"}, {"method": "RPBE", "program": "our DFT code", "values": {"volume": 15.79, "a": 3.982}, "minus_measured": {"volume": 1.07, "a": 0.092}, "volume_above_measured_percent": 7.3, "magnetic_order": "ferromagnetic, undecided", "vCPU_hours": 0.069, "longest_run": "Our DFT code, RPBE relaxation (1 atom, 24×24×24 k-mesh, spin-polarised, 4 steps): 11 s on 4 vCPUs (AMD EPYC)"}, {"method": "PBEsol, at 300 K with vibrations, on the crystal relaxed again in that", "program": "Our DFT code; the learned potential PET-OMAD; the learned potential PET-MAD; the learned potential PET-OMat", "relaxed_again_from": "r²SCAN", "calculation": "quasi-harmonic phonons", "notes": ["Learned potentials only chose its wavevectors and screened its stability."], "values": {"volume": 14.7}, "details": {"volume": "and 14.55 without them"}, "minus_measured": {"volume": -0.02}, "vCPU_hours": 0.27, "longest_run": "Our DFT code, PBEsol single point (6 atoms, 7×7×7 k-mesh): 17 s on 4 vCPUs (Intel Xeon)"}], "GGAs with dispersion forces": [{"method": "BEEF-vdW", "program": "VASP 6.6.1", "values": {"volume": 15.84, "a": 3.987}, "minus_measured": {"volume": 1.12, "a": 0.097}, "volume_above_measured_percent": 7.7, "magnetic_order": "ferromagnetic"}, {"method": "optB86b-vdW", "program": "VASP 6.6.1", "values": {"volume": 14.93, "a": 3.909}, "minus_measured": {"volume": 0.21, "a": 0.019}, "volume_above_measured_percent": 1.4, "magnetic_order": "ferromagnetic, undecided"}, {"method": "optB88-vdW", "program": "VASP 6.6.1", "values": {"volume": 15.31, "a": 3.941}, "minus_measured": {"volume": 0.59, "a": 0.051}, "volume_above_measured_percent": 4.0, "magnetic_order": "ferromagnetic, undecided"}, {"method": "PBE+D3", "program": "our DFT code", "values": {"volume": 14.71, "a": 3.89}, "minus_measured": {"volume": -0.01, "a": 0.0}, "volume_above_measured_percent": 0.0, "magnetic_order": "none", "vCPU_hours": 0.031, "longest_run": "Our DFT code, PBE+D3 single point (2 atoms, 2,048 k-points, spin-polarised, light settings): 8 s on 4 vCPUs (Intel Xeon)"}, {"method": "rev-vdW-DF2", "program": "VASP 6.6.1", "values": {"volume": 14.99, "a": 3.914}, "minus_measured": {"volume": 0.27, "a": 0.024}, "volume_above_measured_percent": 1.8, "magnetic_order": "ferromagnetic, undecided"}, {"method": "revPBE+D3", "program": "our DFT code", "values": {"volume": 14.44, "a": 3.865}, "minus_measured": {"volume": -0.28, "a": -0.025}, "volume_above_measured_percent": -1.9, "magnetic_order": "none", "vCPU_hours": 0.031, "longest_run": "Our DFT code, revPBE+D3 relaxation (1 atom, 24×24×24 k-mesh, 4 steps): 8 s on 4 vCPUs (Intel Xeon)"}, {"method": "rVV10", "program": "VASP 6.6.1", "values": {"volume": 15.78, "a": 3.981}, "minus_measured": {"volume": 1.06, "a": 0.091}, "volume_above_measured_percent": 7.2, "magnetic_order": "ferromagnetic, undecided"}, {"method": "vdW-DF-cx", "program": "VASP 6.6.1", "values": {"volume": 14.66, "a": 3.885}, "minus_measured": {"volume": -0.06, "a": -0.005}, "volume_above_measured_percent": -0.4, "magnetic_order": "ferromagnetic, undecided"}, {"method": "vdW-DF2", "program": "VASP 6.6.1", "values": {"volume": 17.08, "a": 4.088}, "minus_measured": {"volume": 2.36, "a": 0.198}, "volume_above_measured_percent": 16.1, "magnetic_order": "ferromagnetic, undecided"}, {"method": "vdW-DF3-opt2", "program": "VASP 6.6.1", "values": {"volume": 14.93, "a": 3.909}, "minus_measured": {"volume": 0.21, "a": 0.019}, "volume_above_measured_percent": 1.4, "magnetic_order": "ferromagnetic, undecided"}], "meta-GGAs": [{"method": "LAK", "program": "VASP 6.6.1", "values": {"volume": 16.3, "a": 4.025}, "minus_measured": {"volume": 1.58, "a": 0.135}, "volume_above_measured_percent": 10.7, "magnetic_order": "ferromagnetic"}, {"method": "MS2", "program": "VASP 6.6.1", "notes": ["In our tests on magnetic metals, MS2's runs in VASP on one structure settled in states up to 0.17 eV per atom apart."], "values": {"volume": 14.66, "a": 3.885}, "minus_measured": {"volume": -0.06, "a": -0.005}, "volume_above_measured_percent": -0.4, "magnetic_order": "ferromagnetic"}, {"method": "OFR2", "program": "VASP 6.6.1", "values": {"volume": 14.66, "a": 3.885}, "minus_measured": {"volume": -0.06, "a": -0.005}, "volume_above_measured_percent": -0.3, "magnetic_order": "ferromagnetic, undecided"}, {"method": "revTPSS", "program": "VASP 6.6.1", "values": {"volume": 14.59, "a": 3.879}, "minus_measured": {"volume": -0.13, "a": -0.011}, "volume_above_measured_percent": -0.9, "magnetic_order": "ferromagnetic, undecided"}, {"method": "r²SCAN", "program": "our DFT code", "values": {"volume": 14.97, "a": 3.912}, "minus_measured": {"volume": 0.25, "a": 0.022}, "volume_above_measured_percent": 1.7, "magnetic_order": "ferromagnetic", "vCPU_hours": 0.1, "longest_run": "Our DFT code, r²SCAN relaxation (1 atom, 24×24×24 k-mesh, spin-polarised, 4 steps): 12 s on 4 vCPUs (AMD EPYC)"}, {"method": "r²SCAN", "program": "VASP 6.6.1", "values": {"volume": 15.01, "a": 3.915}, "minus_measured": {"volume": 0.29, "a": 0.025}, "volume_above_measured_percent": 2.0, "magnetic_order": "ferromagnetic"}, {"method": "r²SCAN+D3", "program": "our DFT code", "values": {"volume": 14.7, "a": 3.889}, "minus_measured": {"volume": -0.02, "a": -0.001}, "volume_above_measured_percent": -0.1, "magnetic_order": "ferromagnetic", "vCPU_hours": 0.13, "longest_run": "Our DFT code, r²SCAN+D3 single point (4 atoms, 1,024 k-points, spin-polarised, light settings): 18 s on 4 vCPUs (AMD EPYC)"}, {"method": "r²SCAN+D4", "program": "our DFT code", "values": {"volume": 14.85, "a": 3.902}, "minus_measured": {"volume": 0.13, "a": 0.012}, "volume_above_measured_percent": 0.9, "magnetic_order": "ferromagnetic", "vCPU_hours": 0.13, "longest_run": "Our DFT code, r²SCAN+D4 single point (4 atoms, 1,024 k-points, spin-polarised, light settings): 20 s on 4 vCPUs (AMD EPYC)"}, {"method": "r²SCAN+rVV10", "program": "our DFT code", "values": {"volume": 14.76, "a": 3.894}, "minus_measured": {"volume": 0.04, "a": 0.004}, "volume_above_measured_percent": 0.3, "magnetic_order": "ferromagnetic", "vCPU_hours": 0.12, "longest_run": "Our DFT code, r²SCAN+rVV10 relaxation (1 atom, 24×24×24 k-mesh, spin-polarised, 4 steps): 15 s on 4 vCPUs (AMD EPYC)"}, {"method": "SCAN", "program": "VASP 6.6.1", "values": {"volume": 14.82, "a": 3.899}, "minus_measured": {"volume": 0.1, "a": 0.009}, "volume_above_measured_percent": 0.7, "magnetic_order": "ferromagnetic"}, {"method": "r²SCAN, at 300 K with vibrations", "program": "Our DFT code; the learned potential PET-OMat", "structure_from": "r²SCAN", "calculation": "quasi-harmonic phonons", "magnetic_order_of_its_ground_state": "ferromagnetic", "notes": ["Learned potentials only chose its wavevectors and screened its stability."], "values": {"volume": 15.15}, "details": {"volume": "and 14.97 without them"}, "minus_measured": {"volume": 0.43}, "vCPU_hours": 1.5, "longest_run": "Our DFT code, r²SCAN single point (6 atoms, 288 k-points, spin-polarised): 2.4 min on 4 vCPUs (Intel Xeon)"}], "hybrid functionals": [{"method": "B3LYP", "program": "our DFT code", "values": {"volume": 15.89, "a": 3.991}, "minus_measured": {"volume": 1.17, "a": 0.101}, "volume_above_measured_percent": 8.0, "magnetic_order": "ferromagnetic", "vCPU_hours": 1.7, "longest_run": "Our DFT code, B3LYP relaxation (1 atom, 14×14×14 k-mesh, spin-polarised, 7 steps): 2.8 min on 16 vCPUs (Intel Xeon)"}, {"method": "HSE06", "program": "our DFT code", "values": {"volume": 14.95, "a": 3.911}, "minus_measured": {"volume": 0.23, "a": 0.021}, "volume_above_measured_percent": 1.6, "magnetic_order": "ferromagnetic", "vCPU_hours": 0.98, "longest_run": "Our DFT code, HSE06 relaxation (1 atom, 14×14×14 k-mesh, spin-polarised, 3 steps): 99 s on 16 vCPUs (AMD EPYC)"}, {"method": "HSE06+D3", "program": "our DFT code", "values": {"volume": 14.22, "a": 3.846}, "minus_measured": {"volume": -0.5, "a": -0.044}, "volume_above_measured_percent": -3.3, "magnetic_order": "ferromagnetic", "vCPU_hours": 1.1, "longest_run": "Our DFT code, HSE06+D3 relaxation (1 atom, 14×14×14 k-mesh, spin-polarised, 5 steps): 2.6 min on 16 vCPUs (AMD EPYC)"}, {"method": "HSEsol", "program": "our DFT code", "values": {"volume": 14.47, "a": 3.868}, "minus_measured": {"volume": -0.25, "a": -0.022}, "volume_above_measured_percent": -1.7, "magnetic_order": "ferromagnetic", "vCPU_hours": 0.93, "longest_run": "Our DFT code, HSEsol relaxation (1 atom, 14×14×14 k-mesh, spin-polarised, 5 steps): 1.8 min on 16 vCPUs (Intel Xeon)"}, {"method": "PBE0", "program": "our DFT code", "values": {"volume": 14.99, "a": 3.914}, "minus_measured": {"volume": 0.27, "a": 0.024}, "volume_above_measured_percent": 1.8, "magnetic_order": "ferromagnetic", "vCPU_hours": 1.6, "longest_run": "Our DFT code, PBE0 relaxation (1 atom, 14×14×14 k-mesh, spin-polarised, 4 steps): 3.9 min on 16 vCPUs (Intel Xeon)"}, {"method": "r²SCAN0", "program": "our DFT code", "values": {"volume": 14.81, "a": 3.898}, "minus_measured": {"volume": 0.09, "a": 0.008}, "volume_above_measured_percent": 0.6, "magnetic_order": "ferromagnetic", "vCPU_hours": 1.1, "longest_run": "Our DFT code, r²SCAN0 relaxation (1 atom, 14×14×14 k-mesh, spin-polarised, 4 steps): 1.8 min on 16 vCPUs (Intel Xeon)"}, {"method": "r²SCANh", "program": "our DFT code", "values": {"volume": 14.9, "a": 3.906}, "minus_measured": {"volume": 0.18, "a": 0.016}, "volume_above_measured_percent": 1.2, "magnetic_order": "ferromagnetic", "vCPU_hours": 0.85, "longest_run": "Our DFT code, r²SCANh relaxation (1 atom, 14×14×14 k-mesh, spin-polarised, 4 steps): 91 s on 16 vCPUs (AMD EPYC)"}]}, "without_a_value": [{"methods": ["AFQMC on the volume, on r²SCAN in our DFT code"], "why": "Our set-up doesn't run it: As it's set up here, AFQMC walks closed shells at one k-point, so it takes only an insulator without moments, and this crystal isn't one."}]}